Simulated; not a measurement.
{"formula": "WC", "space_group": "P-6m2", "property": "sound and Debye temperature", "units": {"longitudinal speed of sound": "km/s", "transverse speed of sound": "km/s"}, "notes": ["The starting structure is a measured one from the Crystallography Open Database, with 2 atoms in the primitive cell.", "A method without structure_from relaxed the crystal itself. Its time sums all of its runs on this crystal, with any search of magnetic orders. A method with structure_from starts from that ground state, whose runs its time leaves out, and so does one with relaxed_again_from, which then relaxes the crystal by its own method. Runs on elements and free atoms, which many crystals share, are mostly left out too. Machines differ, so like runs' times can differ severalfold. K-points are counted before symmetry."], "measured": [{"quantity": "longitudinal speed of sound", "value": 7.18, "conditions": "on a sample of 15.43 g/cm³", "source": "Kumar et al., arXiv:2107.03803, 2021"}, {"quantity": "transverse speed of sound", "value": 4.4, "conditions": "on a sample of 15.43 g/cm³", "source": "Kumar et al., arXiv:2107.03803, 2021"}], "calculated": {"the local density approximation": [{"method": "LDA, from the elastic constants", "program": "our DFT code", "structure_from": "LDA", "calculation": "Christoffel's equation for sound", "values": {"longitudinal speed of sound": 7.19, "transverse speed of sound": 4.35}, "minus_measured": {"longitudinal speed of sound": 0.01, "transverse speed of sound": -0.05}, "vCPU_hours": 0.68, "longest_run": "Our DFT code, LDA relaxation in a fixed cell for the elastic constants (2 atoms, 22,736 k-points, 3 steps): 74 s on 16 vCPUs (Intel Xeon)"}], "GGAs": [{"method": "AM05, from the elastic constants", "program": "VASP 6.6.1", "structure_from": "AM05", "calculation": "Christoffel's equation for sound", "values": {"longitudinal speed of sound": 7.16, "transverse speed of sound": 4.34}, "minus_measured": {"longitudinal speed of sound": -0.02, "transverse speed of sound": -0.06}}, {"method": "BLYP, from the elastic constants", "program": "our DFT code", "structure_from": "BLYP", "calculation": "Christoffel's equation for sound", "values": {"longitudinal speed of sound": 6.78, "transverse speed of sound": 4.11}, "minus_measured": {"longitudinal speed of sound": -0.4, "transverse speed of sound": -0.29}, "vCPU_hours": 0.77, "longest_run": "Our DFT code, BLYP relaxation in a fixed cell for the elastic constants (2 atoms, 28×28×28 k-mesh, 4 steps): 2.2 min on 16 vCPUs (Intel Xeon)"}, {"method": "PBE, from the elastic constants", "program": "our DFT code", "structure_from": "PBE", "calculation": "Christoffel's equation for sound", "values": {"longitudinal speed of sound": 7.02, "transverse speed of sound": 4.27}, "minus_measured": {"longitudinal speed of sound": -0.16, "transverse speed of sound": -0.13}, "vCPU_hours": 0.67, "longest_run": "Our DFT code, PBE relaxation in a fixed cell for the elastic constants (2 atoms, 22,736 k-points, 3 steps): 77 s on 16 vCPUs (Intel Xeon)"}, {"method": "PBEsol, from the elastic constants", "program": "our DFT code", "structure_from": "PBEsol", "calculation": "Christoffel's equation for sound", "values": {"longitudinal speed of sound": 7.13, "transverse speed of sound": 4.33}, "minus_measured": {"longitudinal speed of sound": -0.05, "transverse speed of sound": -0.07}, "vCPU_hours": 0.54, "longest_run": "Our DFT code, PBEsol relaxation in a fixed cell for the elastic constants (2 atoms, 22,736 k-points, 3 steps): 63 s on 16 vCPUs (Intel Xeon)"}, {"method": "revPBE, from the elastic constants", "program": "our DFT code", "structure_from": "revPBE", "calculation": "Christoffel's equation for sound", "values": {"longitudinal speed of sound": 6.97, "transverse speed of sound": 4.25}, "minus_measured": {"longitudinal speed of sound": -0.21, "transverse speed of sound": -0.15}, "vCPU_hours": 0.55, "longest_run": "Our DFT code, revPBE relaxation in a fixed cell for the elastic constants (2 atoms, 22,736 k-points, 3 steps): 57 s on 16 vCPUs (Intel Xeon)"}, {"method": "RPBE, from the elastic constants", "program": "our DFT code", "structure_from": "RPBE", "calculation": "Christoffel's equation for sound", "values": {"longitudinal speed of sound": 6.96, "transverse speed of sound": 4.24}, "minus_measured": {"longitudinal speed of sound": -0.22, "transverse speed of sound": -0.16}, "vCPU_hours": 0.46, "longest_run": "Our DFT code, RPBE relaxation in a fixed cell for the elastic constants (2 atoms, 22,736 k-points, 3 steps): 59 s on 16 vCPUs (Intel Xeon)"}], "GGAs with dispersion forces": [{"method": "BEEF-vdW, from the elastic constants", "program": "VASP 6.6.1", "structure_from": "BEEF-vdW", "calculation": "Christoffel's equation for sound", "values": {"longitudinal speed of sound": 7.01, "transverse speed of sound": 4.27}, "minus_measured": {"longitudinal speed of sound": -0.17, "transverse speed of sound": -0.13}}, {"method": "optB86b-vdW, from the elastic constants", "program": "VASP 6.6.1", "structure_from": "optB86b-vdW", "calculation": "Christoffel's equation for sound", "values": {"longitudinal speed of sound": 7.06, "transverse speed of sound": 4.29}, "minus_measured": {"longitudinal speed of sound": -0.12, "transverse speed of sound": -0.11}}, {"method": "optB88-vdW, from the elastic constants", "program": "VASP 6.6.1", "structure_from": "optB88-vdW", "calculation": "Christoffel's equation for sound", "values": {"longitudinal speed of sound": 6.98, "transverse speed of sound": 4.23}, "minus_measured": {"longitudinal speed of sound": -0.2, "transverse speed of sound": -0.17}}, {"method": "PBE+D3, from the elastic constants", "program": "our DFT code", "structure_from": "PBE+D3", "calculation": "Christoffel's equation for sound", "values": {"longitudinal speed of sound": 7.11, "transverse speed of sound": 4.33}, "minus_measured": {"longitudinal speed of sound": -0.07, "transverse speed of sound": -0.07}, "vCPU_hours": 0.23, "longest_run": "Our DFT code, PBE+D3 relaxation in a fixed cell for the elastic constants (2 atoms, 22,736 k-points, 3 steps): 22 s on 16 vCPUs (Intel Xeon)"}, {"method": "rev-vdW-DF2, from the elastic constants", "program": "VASP 6.6.1", "structure_from": "rev-vdW-DF2", "calculation": "Christoffel's equation for sound", "values": {"longitudinal speed of sound": 7.06, "transverse speed of sound": 4.28}, "minus_measured": {"longitudinal speed of sound": -0.12, "transverse speed of sound": -0.12}}, {"method": "revPBE+D3, from the elastic constants", "program": "our DFT code", "structure_from": "revPBE+D3", "calculation": "Christoffel's equation for sound", "values": {"longitudinal speed of sound": 7.14, "transverse speed of sound": 4.36}, "minus_measured": {"longitudinal speed of sound": -0.04, "transverse speed of sound": -0.04}, "vCPU_hours": 0.68, "longest_run": "Our DFT code, revPBE+D3 relaxation in a fixed cell for the elastic constants (2 atoms, 22,736 k-points, 3 steps): 75 s on 16 vCPUs (Intel Xeon)"}, {"method": "rVV10, from the elastic constants", "program": "VASP 6.6.1", "structure_from": "rVV10", "calculation": "Christoffel's equation for sound", "values": {"longitudinal speed of sound": 6.95, "transverse speed of sound": 4.23}, "minus_measured": {"longitudinal speed of sound": -0.23, "transverse speed of sound": -0.17}}, {"method": "vdW-DF-cx, from the elastic constants", "program": "VASP 6.6.1", "structure_from": "vdW-DF-cx", "calculation": "Christoffel's equation for sound", "values": {"longitudinal speed of sound": 7.11, "transverse speed of sound": 4.31}, "minus_measured": {"longitudinal speed of sound": -0.07, "transverse speed of sound": -0.09}}, {"method": "vdW-DF2, from the elastic constants", "program": "VASP 6.6.1", "structure_from": "vdW-DF2", "calculation": "Christoffel's equation for sound", "values": {"longitudinal speed of sound": 6.71, "transverse speed of sound": 4.09}, "minus_measured": {"longitudinal speed of sound": -0.47, "transverse speed of sound": -0.31}}, {"method": "vdW-DF3-opt2, from the elastic constants", "program": "VASP 6.6.1", "structure_from": "vdW-DF3-opt2", "calculation": "Christoffel's equation for sound", "values": {"longitudinal speed of sound": 7.07, "transverse speed of sound": 4.29}, "minus_measured": {"longitudinal speed of sound": -0.11, "transverse speed of sound": -0.11}}], "meta-GGAs": [{"method": "LAK, from the elastic constants", "program": "VASP 6.6.1", "structure_from": "LAK", "calculation": "Christoffel's equation for sound", "values": {"longitudinal speed of sound": 7.2, "transverse speed of sound": 4.42}, "minus_measured": {"longitudinal speed of sound": 0.02, "transverse speed of sound": 0.02}}, {"method": "MS2, from the elastic constants", "program": "VASP 6.6.1", "structure_from": "MS2", "calculation": "Christoffel's equation for sound", "values": {"longitudinal speed of sound": 7.17, "transverse speed of sound": 4.36}, "minus_measured": {"longitudinal speed of sound": -0.01, "transverse speed of sound": -0.04}}, {"method": "OFR2, from the elastic constants", "program": "VASP 6.6.1", "structure_from": "OFR2", "calculation": "Christoffel's equation for sound", "values": {"longitudinal speed of sound": 7.05, "transverse speed of sound": 4.27}, "minus_measured": {"longitudinal speed of sound": -0.13, "transverse speed of sound": -0.13}}, {"method": "revTPSS, from the elastic constants", "program": "VASP 6.6.1", "structure_from": "revTPSS", "calculation": "Christoffel's equation for sound", "values": {"longitudinal speed of sound": 7.14, "transverse speed of sound": 4.35}, "minus_measured": {"longitudinal speed of sound": -0.04, "transverse speed of sound": -0.05}}, {"method": "r²SCAN+D3, from the elastic constants", "program": "our DFT code", "structure_from": "r²SCAN+D3", "calculation": "Christoffel's equation for sound", "values": {"longitudinal speed of sound": 7.2, "transverse speed of sound": 4.39}, "minus_measured": {"longitudinal speed of sound": 0.02, "transverse speed of sound": -0.01}, "vCPU_hours": 1.1, "longest_run": "Our DFT code, r²SCAN+D3 relaxation in a fixed cell for the elastic constants (2 atoms, 22,736 k-points, 4 steps): 3.2 min on 16 vCPUs (Intel Xeon)"}, {"method": "r²SCAN+D4, from the elastic constants", "program": "our DFT code", "structure_from": "r²SCAN+D4", "calculation": "Christoffel's equation for sound", "values": {"longitudinal speed of sound": 7.19, "transverse speed of sound": 4.38}, "minus_measured": {"longitudinal speed of sound": 0.01, "transverse speed of sound": -0.02}, "vCPU_hours": 0.53, "longest_run": "Our DFT code, r²SCAN+D4 relaxation in a fixed cell for the elastic constants (2 atoms, 22,736 k-points, 3 steps): 54 s on 16 vCPUs (Intel Xeon)"}, {"method": "r²SCAN+rVV10, from the elastic constants", "program": "our DFT code", "structure_from": "r²SCAN+rVV10", "calculation": "Christoffel's equation for sound", "values": {"longitudinal speed of sound": 7.2, "transverse speed of sound": 4.38}, "minus_measured": {"longitudinal speed of sound": 0.02, "transverse speed of sound": -0.02}, "vCPU_hours": 1.3, "longest_run": "Our DFT code, r²SCAN+rVV10 relaxation in a fixed cell for the elastic constants (2 atoms, 22,736 k-points, 4 steps): 2.4 min on 16 vCPUs (Intel Xeon)"}, {"method": "r²SCAN, from the elastic constants", "program": "our DFT code", "structure_from": "r²SCAN", "calculation": "Christoffel's equation for sound", "values": {"longitudinal speed of sound": 7.16, "transverse speed of sound": 4.36}, "minus_measured": {"longitudinal speed of sound": -0.02, "transverse speed of sound": -0.04}, "vCPU_hours": 1.6, "longest_run": "Our DFT code, r²SCAN relaxation in a fixed cell for the elastic constants (2 atoms, 22,736 k-points, 4 steps): 2.7 min on 16 vCPUs (Intel Xeon)"}, {"method": "r²SCAN, from the elastic constants", "program": "VASP 6.6.1", "structure_from": "r²SCAN", "calculation": "Christoffel's equation for sound", "values": {"longitudinal speed of sound": 7.17, "transverse speed of sound": 4.37}, "minus_measured": {"longitudinal speed of sound": -0.01, "transverse speed of sound": -0.03}}, {"method": "SCAN, from the elastic constants", "program": "VASP 6.6.1", "structure_from": "SCAN", "calculation": "Christoffel's equation for sound", "values": {"longitudinal speed of sound": 7.15, "transverse speed of sound": 4.31}, "minus_measured": {"longitudinal speed of sound": -0.03, "transverse speed of sound": -0.09}}]}, "without_a_value": [{"methods": ["Christoffel's equation for sound, on PBE+U in our DFT code"], "why": "Our set-up doesn't run it: It has no ground state to start from. PBE+U's Hubbard U and elements' energies were fitted to oxides, and don't hold in an alloy."}]}